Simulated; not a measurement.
{"formula": "HfRu", "space_group": "Pm-3m", "property": "cell", "units": {"volume": "Å³ per atom", "a": "Å"}, "notes": ["The measured volume is a single paper's, mostly at room temperature, and other papers' can differ from it by 1 or 2%.", "A calculated cell leaves out zero-point and thermal expansion, unless its method names them.", "The starting structure is a measured one from the Crystallography Open Database, with 2 atoms in the primitive cell.", "A method without structure_from relaxed the crystal itself. Its time sums all of its runs on this crystal, with any search of magnetic orders. A method with structure_from starts from that ground state, whose runs its time leaves out, and so does one with relaxed_again_from, which then relaxes the crystal by its own method. Runs on elements and free atoms, which many crystals share, are mostly left out too. Machines differ, so like runs' times can differ severalfold. K-points are counted before symmetry."], "measured": [{"quantity": "volume", "value": 16.9, "conditions": "at an unlisted temperature", "source": "Moscow university chemistry bulletin 27, 96, 1972; COD 1538250"}, {"quantity": "a", "value": 3.233, "conditions": "at an unlisted temperature", "source": "Moscow university chemistry bulletin 27, 96, 1972; COD 1538250"}], "calculated": {"learned potentials": [{"method": "MACE-MPA-0 (a learned potential that was trained on PBE), at its own relaxed structure and not DFT's", "program": "UPET 0.3.1; MACE 0.3.16; ASE 3.30", "calculation": "a look by learned potentials", "values": {"volume": 17.07}, "minus_measured": {"volume": 0.17}, "vCPU_hours": 0.22, "longest_run": "The learned potentials MACE-MPA-0, PET-MAD, PET-OMat and PET-OMATPES, relaxation in each (24 atoms): 32 s on 4 vCPUs (Intel Xeon)", "time_is_shared_with": ["PET-MAD", "PET-OMATPES", "PET-OMat"]}, {"method": "PET-MAD (a learned potential that was trained on r²SCAN), at its own relaxed structure and not DFT's", "program": "UPET 0.3.1; MACE 0.3.16; ASE 3.30", "calculation": "a look by learned potentials", "values": {"volume": 16.99}, "minus_measured": {"volume": 0.09}, "vCPU_hours": 0.22, "longest_run": "The learned potentials MACE-MPA-0, PET-MAD, PET-OMat and PET-OMATPES, relaxation in each (24 atoms): 32 s on 4 vCPUs (Intel Xeon)", "time_is_shared_with": ["PET-OMATPES", "PET-OMat", "MACE-MPA-0"]}, {"method": "PET-OMat (a learned potential that was trained on PBE), at its own relaxed structure and not DFT's", "program": "UPET 0.3.1; MACE 0.3.16; ASE 3.30", "calculation": "a look by learned potentials", "values": {"volume": 17.04}, "minus_measured": {"volume": 0.14}, "vCPU_hours": 0.22, "longest_run": "The learned potentials MACE-MPA-0, PET-MAD, PET-OMat and PET-OMATPES, relaxation in each (24 atoms): 32 s on 4 vCPUs (Intel Xeon)", "time_is_shared_with": ["PET-MAD", "PET-OMATPES", "MACE-MPA-0"]}, {"method": "PET-OMATPES (a learned potential that was trained on r²SCAN), at its own relaxed structure and not DFT's", "program": "UPET 0.3.1; MACE 0.3.16; ASE 3.30", "calculation": "a look by learned potentials", "values": {"volume": 16.76}, "minus_measured": {"volume": -0.14}, "vCPU_hours": 0.22, "longest_run": "The learned potentials MACE-MPA-0, PET-MAD, PET-OMat and PET-OMATPES, relaxation in each (24 atoms): 32 s on 4 vCPUs (Intel Xeon)", "time_is_shared_with": ["PET-MAD", "PET-OMat", "MACE-MPA-0"]}], "the local density approximation": [{"method": "LDA", "program": "our DFT code", "values": {"volume": 16.1, "a": 3.182}, "minus_measured": {"volume": -0.8, "a": -0.051}, "volume_above_measured_percent": -4.7, "vCPU_hours": 0.037, "longest_run": "Our DFT code, LDA relaxation (2 atoms, 2,916 k-points, 4 steps): 7 s on 4 vCPUs (AMD EPYC)"}], "GGAs": [{"method": "AM05", "program": "VASP 6.6.1", "values": {"volume": 16.42, "a": 3.203}, "minus_measured": {"volume": -0.48, "a": -0.03}, "volume_above_measured_percent": -2.8}, {"method": "BLYP", "program": "our DFT code", "values": {"volume": 17.76, "a": 3.287}, "minus_measured": {"volume": 0.86, "a": 0.054}, "volume_above_measured_percent": 5.1, "vCPU_hours": 0.039, "longest_run": "Our DFT code, BLYP relaxation (2 atoms, 2,916 k-points, 5 steps): 7 s on 4 vCPUs (AMD EPYC)"}, {"method": "PBE", "program": "VASP 6.6.1", "values": {"volume": 17.09, "a": 3.245}, "minus_measured": {"volume": 0.19, "a": 0.012}, "volume_above_measured_percent": 1.2}, {"method": "PBE", "program": "our DFT code", "values": {"volume": 17.13, "a": 3.248}, "minus_measured": {"volume": 0.23, "a": 0.015}, "volume_above_measured_percent": 1.4, "vCPU_hours": 0.038, "longest_run": "Our DFT code, PBE relaxation (2 atoms, 6,912 k-points, 5 steps): 8 s on 4 vCPUs (AMD EPYC)"}, {"method": "PBEsol", "program": "our DFT code", "values": {"volume": 16.52, "a": 3.209}, "minus_measured": {"volume": -0.38, "a": -0.024}, "volume_above_measured_percent": -2.2, "vCPU_hours": 0.039, "longest_run": "Our DFT code, PBEsol relaxation (2 atoms, 6,912 k-points, 4 steps): 8 s on 4 vCPUs (Intel Xeon)"}, {"method": "PBEsol", "program": "VASP 6.6.1", "values": {"volume": 16.48, "a": 3.206}, "minus_measured": {"volume": -0.42, "a": -0.027}, "volume_above_measured_percent": -2.4}, {"method": "revPBE", "program": "our DFT code", "values": {"volume": 17.37, "a": 3.263}, "minus_measured": {"volume": 0.47, "a": 0.03}, "volume_above_measured_percent": 2.8, "vCPU_hours": 0.038, "longest_run": "Our DFT code, revPBE relaxation (2 atoms, 6,912 k-points, 5 steps): 8 s on 4 vCPUs (AMD EPYC)"}, {"method": "RPBE", "program": "our DFT code", "values": {"volume": 17.47, "a": 3.269}, "minus_measured": {"volume": 0.57, "a": 0.036}, "volume_above_measured_percent": 3.4, "vCPU_hours": 0.037, "longest_run": "Our DFT code, RPBE relaxation (2 atoms, 6,912 k-points, 5 steps): 8 s on 4 vCPUs (Intel Xeon)"}], "GGAs with dispersion forces": [{"method": "BEEF-vdW", "program": "VASP 6.6.1", "values": {"volume": 17.18, "a": 3.251}, "minus_measured": {"volume": 0.28, "a": 0.018}, "volume_above_measured_percent": 1.7}, {"method": "optB86b-vdW", "program": "VASP 6.6.1", "values": {"volume": 16.72, "a": 3.222}, "minus_measured": {"volume": -0.18, "a": -0.011}, "volume_above_measured_percent": -1.1}, {"method": "optB88-vdW", "program": "VASP 6.6.1", "values": {"volume": 16.96, "a": 3.237}, "minus_measured": {"volume": 0.06, "a": 0.004}, "volume_above_measured_percent": 0.4}, {"method": "PBE+D3", "program": "our DFT code", "values": {"volume": 16.67, "a": 3.219}, "minus_measured": {"volume": -0.23, "a": -0.014}, "volume_above_measured_percent": -1.3, "vCPU_hours": 0.038, "longest_run": "Our DFT code, PBE+D3 relaxation (2 atoms, 2,916 k-points, 5 steps): 8 s on 4 vCPUs (Intel Xeon)"}, {"method": "rev-vdW-DF2", "program": "VASP 6.6.1", "values": {"volume": 16.75, "a": 3.224}, "minus_measured": {"volume": -0.15, "a": -0.009}, "volume_above_measured_percent": -0.9}, {"method": "revPBE+D3", "program": "our DFT code", "values": {"volume": 16.52, "a": 3.209}, "minus_measured": {"volume": -0.38, "a": -0.024}, "volume_above_measured_percent": -2.2, "vCPU_hours": 0.039, "longest_run": "Our DFT code, revPBE+D3 relaxation (2 atoms, 2,916 k-points, 5 steps): 7 s on 4 vCPUs (AMD EPYC)"}, {"method": "rVV10", "program": "VASP 6.6.1", "values": {"volume": 17.42, "a": 3.266}, "minus_measured": {"volume": 0.52, "a": 0.033}, "volume_above_measured_percent": 3.1}, {"method": "vdW-DF-cx", "program": "VASP 6.6.1", "values": {"volume": 16.53, "a": 3.209}, "minus_measured": {"volume": -0.37, "a": -0.024}, "volume_above_measured_percent": -2.2}, {"method": "vdW-DF2", "program": "VASP 6.6.1", "values": {"volume": 18.14, "a": 3.311}, "minus_measured": {"volume": 1.24, "a": 0.078}, "volume_above_measured_percent": 7.4}, {"method": "vdW-DF3-opt2", "program": "VASP 6.6.1", "values": {"volume": 16.7, "a": 3.221}, "minus_measured": {"volume": -0.2, "a": -0.012}, "volume_above_measured_percent": -1.1}], "meta-GGAs": [{"method": "LAK", "program": "VASP 6.6.1", "values": {"volume": 17.51, "a": 3.272}, "minus_measured": {"volume": 0.61, "a": 0.039}, "volume_above_measured_percent": 3.7}, {"method": "MS2", "program": "VASP 6.6.1", "values": {"volume": 16.52, "a": 3.209}, "minus_measured": {"volume": -0.38, "a": -0.024}, "volume_above_measured_percent": -2.2}, {"method": "OFR2", "program": "VASP 6.6.1", "values": {"volume": 16.59, "a": 3.213}, "minus_measured": {"volume": -0.31, "a": -0.02}, "volume_above_measured_percent": -1.8}, {"method": "revTPSS", "program": "VASP 6.6.1", "values": {"volume": 16.54, "a": 3.21}, "minus_measured": {"volume": -0.36, "a": -0.023}, "volume_above_measured_percent": -2.1}, {"method": "r²SCAN", "program": "our DFT code", "values": {"volume": 16.86, "a": 3.231}, "minus_measured": {"volume": -0.04, "a": -0.002}, "volume_above_measured_percent": -0.2, "vCPU_hours": 0.048, "longest_run": "Our DFT code, r²SCAN relaxation (2 atoms, 6,912 k-points, 4 steps): 8 s on 4 vCPUs (AMD EPYC)"}, {"method": "r²SCAN", "program": "VASP 6.6.1", "values": {"volume": 16.79, "a": 3.226}, "minus_measured": {"volume": -0.11, "a": -0.007}, "volume_above_measured_percent": -0.6}, {"method": "r²SCAN", "program": "ABINIT 10.8.3", "values": {"volume": 16.83, "a": 3.229}, "minus_measured": {"volume": -0.07, "a": -0.004}, "volume_above_measured_percent": -0.4}, {"method": "r²SCAN+D3", "program": "our DFT code", "values": {"volume": 16.66, "a": 3.218}, "minus_measured": {"volume": -0.24, "a": -0.015}, "volume_above_measured_percent": -1.4, "vCPU_hours": 0.046, "longest_run": "Our DFT code, r²SCAN+D3 relaxation (2 atoms, 6,912 k-points, 4 steps): 10 s on 4 vCPUs (Intel Xeon)"}, {"method": "r²SCAN+D4", "program": "our DFT code", "values": {"volume": 16.78, "a": 3.226}, "minus_measured": {"volume": -0.12, "a": -0.007}, "volume_above_measured_percent": -0.7, "vCPU_hours": 0.047, "longest_run": "Our DFT code, r²SCAN+D4 relaxation (2 atoms, 6,912 k-points, 4 steps): 10 s on 4 vCPUs (Intel Xeon)"}, {"method": "r²SCAN+rVV10", "program": "our DFT code", "values": {"volume": 16.7, "a": 3.22}, "minus_measured": {"volume": -0.2, "a": -0.013}, "volume_above_measured_percent": -1.2, "vCPU_hours": 0.053, "longest_run": "Our DFT code, r²SCAN+rVV10 relaxation (2 atoms, 6,912 k-points, 4 steps): 11 s on 4 vCPUs (Intel Xeon)"}, {"method": "r²SCAN-L", "program": "VASP 6.6.1", "values": {"volume": 17.04, "a": 3.242}, "minus_measured": {"volume": 0.14, "a": 0.009}, "volume_above_measured_percent": 0.9}, {"method": "SCAN", "program": "VASP 6.6.1", "values": {"volume": 16.52, "a": 3.209}, "minus_measured": {"volume": -0.38, "a": -0.024}, "volume_above_measured_percent": -2.2}], "hybrid functionals": [{"method": "B3LYP", "program": "our DFT code", "values": {"volume": 17.38, "a": 3.263}, "minus_measured": {"volume": 0.48, "a": 0.03}, "volume_above_measured_percent": 2.9, "vCPU_hours": 1.5, "longest_run": "Our DFT code, B3LYP relaxation (2 atoms, 1,372 k-points, 5 steps): 2.2 min on 16 vCPUs (AMD EPYC)"}, {"method": "HSE06", "program": "our DFT code", "values": {"volume": 16.84, "a": 3.23}, "minus_measured": {"volume": -0.06, "a": -0.003}, "volume_above_measured_percent": -0.3, "vCPU_hours": 1.2, "longest_run": "Our DFT code, HSE06 relaxation (2 atoms, 1,372 k-points, 4 steps): 96 s on 16 vCPUs (AMD EPYC)"}, {"method": "HSE06", "program": "VASP 6.6.1", "values": {"volume": 16.67, "a": 3.218}, "minus_measured": {"volume": -0.23, "a": -0.015}, "volume_above_measured_percent": -1.4}, {"method": "HSE06+D3", "program": "our DFT code", "values": {"volume": 16.24, "a": 3.19}, "minus_measured": {"volume": -0.66, "a": -0.043}, "volume_above_measured_percent": -3.9, "vCPU_hours": 1.4, "longest_run": "Our DFT code, HSE06+D3 relaxation (2 atoms, 1,372 k-points, 5 steps): 2.1 min on 16 vCPUs (AMD EPYC)"}, {"method": "HSEsol", "program": "our DFT code", "values": {"volume": 16.46, "a": 3.205}, "minus_measured": {"volume": -0.44, "a": -0.028}, "volume_above_measured_percent": -2.6, "vCPU_hours": 2.1, "longest_run": "Our DFT code, HSEsol relaxation (2 atoms, 1,372 k-points, 5 steps): 3.9 min on 16 vCPUs (Intel Xeon)"}, {"method": "PBE0", "program": "our DFT code", "values": {"volume": 16.87, "a": 3.231}, "minus_measured": {"volume": -0.03, "a": -0.002}, "volume_above_measured_percent": -0.2, "vCPU_hours": 1.9, "longest_run": "Our DFT code, PBE0 single point (2 atoms, 1,372 k-points, spin-polarised): 2.2 min on 16 vCPUs (Intel Xeon)"}, {"method": "r²SCAN0", "program": "our DFT code", "values": {"volume": 16.77, "a": 3.225}, "minus_measured": {"volume": -0.13, "a": -0.008}, "volume_above_measured_percent": -0.7, "vCPU_hours": 1.6, "longest_run": "Our DFT code, r²SCAN0 single point (2 atoms, 1,372 k-points, spin-polarised): 2.4 min on 16 vCPUs (Intel Xeon)"}, {"method": "r²SCANh", "program": "our DFT code", "values": {"volume": 16.81, "a": 3.228}, "minus_measured": {"volume": -0.09, "a": -0.005}, "volume_above_measured_percent": -0.5, "vCPU_hours": 1.3, "longest_run": "Our DFT code, r²SCANh relaxation (2 atoms, 1,372 k-points, 4 steps): 2.2 min on 16 vCPUs (Intel Xeon)"}]}}